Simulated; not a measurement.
{"formula": "Be", "space_group": "P6_3/mmc", "property": "sound and Debye temperature", "units": {"longitudinal speed of sound": "km/s", "transverse speed of sound": "km/s", "Debye temperature": "K"}, "notes": ["The starting structure is a measured one from the Crystallography Open Database, with 2 atoms in the primitive cell.", "A method without structure_from relaxed the crystal itself. Its time sums all of its runs on this crystal, with any search of magnetic orders. A method with structure_from starts from that ground state, whose runs its time leaves out, and so does one with relaxed_again_from, which then relaxes the crystal by its own method. Runs on elements and free atoms, which many crystals share, are mostly left out too. Machines differ, so like runs' times can differ severalfold. K-points are counted before symmetry."], "notes_on_several_methods": [{"methods": ["B3LYP, from the polycrystal's moduli", "PBE0, from the polycrystal's moduli", "r²SCAN0, from the polycrystal's moduli", "r²SCANh, from the polycrystal's moduli"], "note": "With unscreened exchange a metal's shear constants may be further off."}], "caution": "Some of these results are doubtful; see the notes after them.", "measured": [{"quantity": "longitudinal speed of sound", "value": 13.15, "conditions": "on a sintered polycrystal", "source": "quoted by Marsh, LASL Shock Hugoniot Data, 1980"}, {"quantity": "transverse speed of sound", "value": 8.97, "conditions": "on a sintered polycrystal", "source": "quoted by Marsh, LASL Shock Hugoniot Data, 1980"}, {"quantity": "Debye temperature", "value": 1440, "conditions": "in the low-temperature limit", "source": "quoted by Chen and Sundman, Acta Materialia, 2001"}], "calculated": {"hybrid functionals": [{"method": "B3LYP, from the polycrystal's moduli", "program": "dft", "structure_from": "B3LYP", "calculation": "small strains in a hybrid", "notes": ["The DFT code strained the relaxed crystal in B3LYP. Its stresses are corrected for a coarse k-mesh by runs of r²SCAN."], "values": {"Debye temperature": 1505}, "minus_measured": {"Debye temperature": 65}, "vCPU_hours": 2.3, "longest_run": "B3LYP relaxation in a fixed cell for the elastic constants (2 atoms, 3,179 k-points, 3 steps): 1.9 min on 16 vCPUs (AMD EPYC)", "notes_on_the_results": {"notes": ["With 4,332 k-points on the coarse mesh in place of 3,179, the bulk and shear moduli are 125 and 162 GPa, and single strains' stiffnesses move by up to 2%."]}}, {"method": "HSE06+D3, from the polycrystal's moduli", "program": "dft", "structure_from": "HSE06+D3", "calculation": "small strains in HSE06", "notes": ["The DFT code strained the relaxed crystal in HSE06+D3. Its stresses are corrected for a coarse k-mesh by runs of r²SCAN+rVV10."], "values": {"Debye temperature": 1583}, "minus_measured": {"Debye temperature": 143}, "vCPU_hours": 2.3, "longest_run": "HSE06+D3 single point for the elastic constants (2 atoms, 4,719 k-points): 2.9 min on 16 vCPUs (Intel Xeon)", "notes_on_the_results": {"notes": ["With 4,719 k-points on the coarse mesh in place of 3,564, the bulk and shear moduli are 136 and 186 GPa, and single strains' stiffnesses move by up to 3%."]}}, {"method": "HSE06, from the polycrystal's moduli", "program": "dft", "structure_from": "HSE06", "calculation": "small strains in HSE06", "notes": ["The DFT code strained the relaxed crystal in HSE06. Its stresses are corrected for a coarse k-mesh by runs of r²SCAN."], "values": {"Debye temperature": 1530}, "minus_measured": {"Debye temperature": 90}, "vCPU_hours": 2.0, "longest_run": "HSE06 relaxation in a fixed cell for the elastic constants (2 atoms, 3,179 k-points, 2 steps): 77 s on 16 vCPUs (AMD EPYC)", "notes_on_the_results": {"notes": ["With 4,332 k-points on the coarse mesh in place of 3,179, the bulk and shear moduli are 125 and 167 GPa, and single strains' stiffnesses move by up to 1%."]}}, {"method": "HSEsol, from the polycrystal's moduli", "program": "dft", "structure_from": "HSEsol", "calculation": "small strains in a hybrid", "notes": ["The DFT code strained the relaxed crystal in HSEsol. Its stresses are corrected for a coarse k-mesh by runs of r²SCAN."], "values": {"Debye temperature": 1537}, "minus_measured": {"Debye temperature": 97}, "vCPU_hours": 1.9, "longest_run": "HSEsol relaxation in a fixed cell for the elastic constants (2 atoms, 3,179 k-points, 2 steps): 89 s on 16 vCPUs (AMD EPYC)", "notes_on_the_results": {"notes": ["With 4,332 k-points on the coarse mesh in place of 3,179, the bulk and shear moduli are 126 and 169 GPa, and single strains' stiffnesses move by up to 1%."]}}, {"method": "PBE0, from the polycrystal's moduli", "program": "dft", "structure_from": "PBE0", "calculation": "small strains in a hybrid", "notes": ["The DFT code strained the relaxed crystal in PBE0. Its stresses are corrected for a coarse k-mesh by runs of r²SCAN."], "values": {"Debye temperature": 1521}, "minus_measured": {"Debye temperature": 81}, "vCPU_hours": 1.7, "longest_run": "PBE0 relaxation in a fixed cell for the elastic constants (2 atoms, 3,179 k-points, 2 steps): 85 s on 16 vCPUs (AMD EPYC)", "notes_on_the_results": {"notes": ["With 4,332 k-points on the coarse mesh in place of 3,179, the bulk and shear moduli are 126 and 169 GPa, and single strains' stiffnesses move by up to 8%."]}}, {"method": "r²SCAN0, from the polycrystal's moduli", "program": "dft", "structure_from": "r²SCAN0", "calculation": "small strains in a hybrid", "notes": ["The DFT code strained the relaxed crystal in r²SCAN0. Its stresses are corrected for a coarse k-mesh by runs of r²SCAN."], "values": {"Debye temperature": 1527}, "minus_measured": {"Debye temperature": 87}, "vCPU_hours": 3.2, "longest_run": "r²SCAN0 relaxation in a fixed cell for the elastic constants (2 atoms, 3,179 k-points, 4 steps): 3.4 min on 16 vCPUs (AMD EPYC)", "notes_on_the_results": {"notes": ["With 4,332 k-points on the coarse mesh in place of 3,179, the bulk and shear moduli are 126 and 174 GPa, and single strains' stiffnesses move by up to 13%."]}}, {"method": "r²SCANh, from the polycrystal's moduli", "program": "dft", "structure_from": "r²SCANh", "calculation": "small strains in a hybrid", "notes": ["The DFT code strained the relaxed crystal in r²SCANh. Its stresses are corrected for a coarse k-mesh by runs of r²SCAN."], "values": {"Debye temperature": 1523}, "minus_measured": {"Debye temperature": 83}, "vCPU_hours": 4.2, "longest_run": "r²SCANh relaxation in a fixed cell for the elastic constants (2 atoms, 3,179 k-points, 3 steps): 5.8 min on 16 vCPUs (AMD EPYC)", "notes_on_the_results": {"notes": ["With 4,332 k-points on the coarse mesh in place of 3,179, the bulk and shear moduli are 125 and 170 GPa, and single strains' stiffnesses move by up to 6%."]}}]}, "notes_on_the_results": {"notes_on_several_methods": [{"methods": "all", "note": "r²SCAN has next to no gap there, so that correction is rough."}]}}